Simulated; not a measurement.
{"formula": "Ca3Al2Si3O12", "space_group": "Ia-3d", "property": "heat capacity and entropy", "units": {"heat capacity": "J/(K·mol of atoms)", "standard entropy": "J/(K·mol of atoms)"}, "notes": ["A measured heat capacity is at constant pressure, and so tends to lie above one at constant volume. It also includes any share of the spins and of the conduction electrons.", "A measured entropy includes any share of the spins and of the conduction electrons, and what expansion adds, which a value at a fixed volume leaves out.", "The starting structure is a measured one from the Crystallography Open Database, with 80 atoms in the primitive cell.", "A method without structure_from relaxed the crystal itself. Its time sums all of its runs on this crystal, with any search of magnetic orders. A method with structure_from starts from that ground state, whose runs its time leaves out, and so does one with relaxed_again_from, which then relaxes the crystal by its own method. Runs on elements and free atoms, which many crystals share, are mostly left out too. Machines differ, so like runs' times can differ severalfold. K-points are counted before symmetry."], "measured": [{"quantity": "heat capacity", "value": 16.51, "conditions": "at 298 K", "source": "assessed by Robie and Hemingway, U.S. Geological Survey Bulletin 2131, 1995"}, {"quantity": "standard entropy", "value": 13.01, "conditions": "at 298 K", "source": "assessed by Robie and Hemingway, U.S. Geological Survey Bulletin 2131, 1995"}], "calculated": {"learned potentials": [{"method": "PET-MAD, quasi-harmonic to first order, at constant pressure, on a structure that the potential relaxed and DFT didn't, at 300 K", "program": "the learned potential PET-MAD", "relaxed_again_from": "r²SCAN", "calculation": "quasi-harmonic phonons in a learned potential", "values": {"heat capacity": 17.0}, "minus_measured": {"heat capacity": 0.5}, "vCPU_hours": 0.93, "longest_run": "The learned potential PET-MAD, relaxation, and quasi-harmonic phonons in supercells (80-atom unit cell): 3.4 min on 16 vCPUs (AMD EPYC)"}, {"method": "PET-OMAD, quasi-harmonic to first order, at constant pressure, on a structure that the potential relaxed and DFT didn't, at 300 K", "program": "the learned potential PET-OMAD", "relaxed_again_from": "r²SCAN", "calculation": "quasi-harmonic phonons in a learned potential", "values": {"heat capacity": 17.1}, "minus_measured": {"heat capacity": 0.6}, "vCPU_hours": 0.6, "longest_run": "The learned potential PET-OMAD, relaxation, and quasi-harmonic phonons in supercells (80-atom unit cell): 2.2 min on 16 vCPUs (Intel Xeon)"}, {"method": "PET-OMat, quasi-harmonic to first order, at constant pressure, on a structure that the potential relaxed and DFT didn't, at 300 K", "program": "the learned potential PET-OMat", "relaxed_again_from": "r²SCAN", "calculation": "quasi-harmonic phonons in a learned potential", "values": {"heat capacity": 17.2}, "minus_measured": {"heat capacity": 0.7}, "vCPU_hours": 0.54, "longest_run": "The learned potential PET-OMat, relaxation, and quasi-harmonic phonons in supercells (80-atom unit cell): 1.9 min on 16 vCPUs (Intel Xeon)"}], "GGAs": [{"method": "PBEsol, quasi-harmonic to first order, at constant pressure, with the electrons' part, if any, at 300 K, on the crystal relaxed again in that", "program": "The DFT code; the learned potential PET-OMAD; the learned potential PET-MAD; the learned potential PET-OMat", "relaxed_again_from": "r²SCAN", "calculation": "quasi-harmonic phonons", "notes": ["Learned potentials only chose its wavevectors and screened its stability."], "values": {"heat capacity": 17.0}, "minus_measured": {"heat capacity": 0.5}, "vCPU_hours": 4.7, "longest_run": "PBEsol single point (160 atoms, 8 k-points): 62 s on 16 vCPUs (Intel Xeon)"}], "meta-GGAs": [{"method": "r²SCAN, quasi-harmonic to first order, at constant pressure, with the electrons' part, if any, at 300 K", "program": "The DFT code; the learned potential PET-OMAD; the learned potential PET-MAD; the learned potential PET-OMat", "structure_from": "r²SCAN", "calculation": "quasi-harmonic phonons", "notes": ["Learned potentials only chose its wavevectors and screened its stability."], "values": {"heat capacity": 16.7}, "minus_measured": {"heat capacity": 0.2}, "vCPU_hours": 6.7, "longest_run": "r²SCAN single point (160 atoms, 8 k-points): 3.9 min on 16 vCPUs (Intel Xeon)"}]}}